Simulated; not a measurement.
{"formula": "Ca(OH)2", "space_group": "P-3m1", "property": "permittivity and refractive index", "units": {}, "notes": ["An index that is measured with visible or near-infrared light lies above its long-wavelength limit, and the more so the nearer the light is to the gap.", "The starting structure is a measured one from the Crystallography Open Database, with 5 atoms in the primitive cell.", "A method without structure_from relaxed the crystal itself. Its time sums all of its runs on this crystal, with any search of magnetic orders. A method with structure_from starts from that ground state, whose runs its time leaves out, and so does one with relaxed_again_from, which then relaxes the crystal by its own method. Runs on elements and free atoms, which many crystals share, are mostly left out too. Machines differ, so like runs' times can differ severalfold. K-points are counted before symmetry."], "measured": [{"quantity": "refractive index along c", "value": 1.547, "conditions": "for visible light polarised along c", "source": "quoted by Fleischer et al., U.S. Geological Survey Bulletin 1627, 1984"}, {"quantity": "refractive index in the basal plane", "value": 1.574, "conditions": "for visible light polarised in the basal plane", "source": "quoted by Fleischer et al., U.S. Geological Survey Bulletin 1627, 1984"}], "calculated": {"the local density approximation": [{"method": "LDA, of the electrons alone, at long wavelengths", "program": "our DFT code", "structure_from": "LDA", "calculation": "the dielectric response", "qualified_as": {"refractive index along c": "not at the measured wavelength", "refractive index in the basal plane": "not at the measured wavelength"}, "values": {"refractive index along c": 1.66, "refractive index in the basal plane": 1.72}, "vCPU_hours": 0.018, "longest_run": "Our DFT code, LDA DFPT Γ-point phonons, permittivity and Born charges with their ground state (5 atoms, 240 k-points, 288-point k-mesh for the field's response in a reduced basis): 16 s on 4 vCPUs (AMD EPYC)"}], "GGAs": [{"method": "BLYP, of the electrons alone, at long wavelengths", "program": "our DFT code", "structure_from": "BLYP", "calculation": "the dielectric response", "qualified_as": {"refractive index along c": "not at the measured wavelength", "refractive index in the basal plane": "not at the measured wavelength"}, "values": {"refractive index along c": 1.55, "refractive index in the basal plane": 1.61}, "vCPU_hours": 0.011, "longest_run": "Our DFT code, BLYP DFPT Γ-point phonons, permittivity and Born charges with their ground state (5 atoms, 240 k-points): 10 s on 4 vCPUs (AMD EPYC)"}, {"method": "PBE, of the electrons alone, at long wavelengths", "program": "our DFT code", "structure_from": "PBE", "calculation": "the dielectric response", "qualified_as": {"refractive index along c": "not at the measured wavelength", "refractive index in the basal plane": "not at the measured wavelength"}, "values": {"refractive index along c": 1.58, "refractive index in the basal plane": 1.64}, "vCPU_hours": 0.01, "longest_run": "Our DFT code, PBE DFPT Γ-point phonons, permittivity and Born charges with their ground state (5 atoms, 240 k-points): 9 s on 4 vCPUs (AMD EPYC)"}, {"method": "PBEsol, of the electrons alone, at long wavelengths", "program": "our DFT code", "structure_from": "PBEsol", "calculation": "the dielectric response", "qualified_as": {"refractive index along c": "not at the measured wavelength", "refractive index in the basal plane": "not at the measured wavelength"}, "values": {"refractive index along c": 1.63, "refractive index in the basal plane": 1.69}, "vCPU_hours": 0.019, "longest_run": "Our DFT code, PBEsol DFPT Γ-point phonons, permittivity and Born charges with their ground state (5 atoms, 240 k-points, 288-point k-mesh for the field's response in a reduced basis): 17 s on 4 vCPUs (AMD EPYC)"}, {"method": "revPBE, of the electrons alone, at long wavelengths", "program": "our DFT code", "structure_from": "revPBE", "calculation": "the dielectric response", "qualified_as": {"refractive index along c": "not at the measured wavelength", "refractive index in the basal plane": "not at the measured wavelength"}, "values": {"refractive index along c": 1.51, "refractive index in the basal plane": 1.57}, "vCPU_hours": 0.014, "longest_run": "Our DFT code, revPBE DFPT Γ-point phonons, permittivity and Born charges with their ground state (5 atoms, 144 k-points, 144-point k-mesh for the field's response in a reduced basis): 13 s on 4 vCPUs (AMD EPYC)"}, {"method": "RPBE, of the electrons alone, at long wavelengths", "program": "our DFT code", "structure_from": "RPBE", "calculation": "the dielectric response", "qualified_as": {"refractive index along c": "not at the measured wavelength", "refractive index in the basal plane": "not at the measured wavelength"}, "caution": "Some of these results are doubtful; see the notes after them.", "values": {"refractive index along c": 1.48, "refractive index in the basal plane": 1.55}, "vCPU_hours": 0.014, "longest_run": "Our DFT code, RPBE DFPT Γ-point phonons, permittivity and Born charges with their ground state (5 atoms, 144 k-points, 144-point k-mesh for the field's response in a reduced basis): 13 s on 4 vCPUs (AMD EPYC)", "notes_on_the_results": {"notes": ["Its layers, chains or molecules are all but unbound in this functional, so its volume probably depends on where the relaxation stopped."]}}], "GGAs with dispersion forces": [{"method": "PBE+D3, of the electrons alone, at long wavelengths", "program": "our DFT code", "structure_from": "PBE+D3", "calculation": "the dielectric response", "qualified_as": {"refractive index along c": "not at the measured wavelength", "refractive index in the basal plane": "not at the measured wavelength"}, "values": {"refractive index along c": 1.61, "refractive index in the basal plane": 1.67}, "vCPU_hours": 0.0089, "longest_run": "Our DFT code, PBE+D3 DFPT Γ-point phonons, permittivity and Born charges with their ground state (5 atoms, 240 k-points): 8 s on 4 vCPUs (AMD EPYC)"}, {"method": "revPBE+D3, of the electrons alone, at long wavelengths", "program": "our DFT code", "structure_from": "revPBE+D3", "calculation": "the dielectric response", "qualified_as": {"refractive index along c": "not at the measured wavelength", "refractive index in the basal plane": "not at the measured wavelength"}, "values": {"refractive index along c": 1.6, "refractive index in the basal plane": 1.67}, "vCPU_hours": 0.01, "longest_run": "Our DFT code, revPBE+D3 DFPT Γ-point phonons, permittivity and Born charges with their ground state (5 atoms, 240 k-points): 9 s on 4 vCPUs (AMD EPYC)"}], "meta-GGAs": [{"method": "r²SCAN+D3, of the electrons alone, at long wavelengths", "program": "our DFT code", "structure_from": "r²SCAN+D3", "calculation": "the dielectric response", "qualified_as": {"refractive index along c": "not at the measured wavelength", "refractive index in the basal plane": "not at the measured wavelength"}, "values": {"refractive index along c": 1.57, "refractive index in the basal plane": 1.63}, "vCPU_hours": 0.021, "longest_run": "Our DFT code, r²SCAN+D3 DFPT Γ-point phonons, permittivity and Born charges with their ground state (5 atoms, 240 k-points): 19 s on 4 vCPUs (AMD EPYC)"}, {"method": "r²SCAN+rVV10, of the electrons alone, at long wavelengths", "program": "VASP 6.6.1", "structure_from": "r²SCAN+rVV10", "calculation": "the dielectric response", "qualified_as": {"refractive index along c": "not at the measured wavelength", "refractive index in the basal plane": "not at the measured wavelength"}, "notes": ["VASP calculated the response to a field from finite fields, and the vibrations at Γ from displacements in r²SCAN+rVV10, for the crystal as our DFT code relaxed it."], "values": {"refractive index along c": 1.58, "refractive index in the basal plane": 1.63}}, {"method": "r²SCAN, of the electrons alone, at long wavelengths", "program": "our DFT code", "structure_from": "r²SCAN+rVV10", "calculation": "the dielectric response", "qualified_as": {"refractive index along c": "not at the measured wavelength", "refractive index in the basal plane": "not at the measured wavelength"}, "values": {"refractive index along c": 1.57, "refractive index in the basal plane": 1.63}, "vCPU_hours": 0.15, "longest_run": "Our DFT code, r²SCAN+rVV10 finite-difference Γ-point phonons with their ground state (5 atoms, 240 k-points): 31 s on 16 vCPUs (AMD EPYC)"}, {"method": "r²SCAN, of the electrons alone, at long wavelengths", "program": "our DFT code", "structure_from": "r²SCAN", "calculation": "the dielectric response", "qualified_as": {"refractive index along c": "not at the measured wavelength", "refractive index in the basal plane": "not at the measured wavelength"}, "values": {"refractive index along c": 1.56, "refractive index in the basal plane": 1.62}, "vCPU_hours": 0.023, "longest_run": "Our DFT code, r²SCAN DFPT Γ-point phonons, permittivity and Born charges with their ground state (5 atoms, 240 k-points): 21 s on 4 vCPUs (AMD EPYC)"}, {"method": "r²SCAN, of the electrons alone, at long wavelengths", "program": "our DFT code", "structure_from": "r²SCAN+D4", "calculation": "the dielectric response", "qualified_as": {"refractive index along c": "not at the measured wavelength", "refractive index in the basal plane": "not at the measured wavelength"}, "values": {"refractive index along c": 1.57, "refractive index in the basal plane": 1.62}, "vCPU_hours": 0.036, "longest_run": "Our DFT code, r²SCAN+D4 finite-difference Γ-point phonons with their ground state (5 atoms, 240 k-points): 23 s on 4 vCPUs (Intel Xeon)"}], "hybrid functionals": [{"method": "B3LYP, of the electrons alone, at long wavelengths", "program": "our DFT code", "structure_from": "B3LYP", "calculation": "the dielectric response", "qualified_as": {"refractive index along c": "not at the measured wavelength", "refractive index in the basal plane": "not at the measured wavelength"}, "values": {"refractive index along c": 1.51, "refractive index in the basal plane": 1.55}, "vCPU_hours": 0.79, "longest_run": "Our DFT code, B3LYP DFPT Γ-point phonons with their ground state (5 atoms, 240 k-points): 2.5 min on 16 vCPUs (AMD EPYC)"}, {"method": "HSE06+D3, of the electrons alone, at long wavelengths", "program": "our DFT code", "structure_from": "HSE06+D3", "calculation": "the dielectric response", "qualified_as": {"refractive index along c": "not at the measured wavelength", "refractive index in the basal plane": "not at the measured wavelength"}, "values": {"refractive index along c": 1.55, "refractive index in the basal plane": 1.59}, "vCPU_hours": 1.1, "longest_run": "Our DFT code, HSE06+D3 DFPT Γ-point phonons with their ground state (5 atoms, 240 k-points): 2.1 min on 16 vCPUs (AMD EPYC)"}, {"method": "HSE06, of the electrons alone, at long wavelengths", "program": "our DFT code", "structure_from": "HSE06", "calculation": "the dielectric response", "qualified_as": {"refractive index along c": "not at the measured wavelength", "refractive index in the basal plane": "not at the measured wavelength"}, "values": {"refractive index along c": 1.52, "refractive index in the basal plane": 1.56}, "vCPU_hours": 0.85, "longest_run": "Our DFT code, HSE06 DFPT Γ-point phonons with their ground state (5 atoms, 240 k-points): 2.0 min on 16 vCPUs (AMD EPYC)"}, {"method": "HSEsol, of the electrons alone, at long wavelengths", "program": "our DFT code", "structure_from": "HSEsol", "calculation": "the dielectric response", "qualified_as": {"refractive index along c": "not at the measured wavelength", "refractive index in the basal plane": "not at the measured wavelength"}, "values": {"refractive index along c": 1.55, "refractive index in the basal plane": 1.6}, "vCPU_hours": 0.6, "longest_run": "Our DFT code, HSEsol DFPT Γ-point phonons with their ground state (5 atoms, 240 k-points): 83 s on 16 vCPUs (AMD EPYC)"}, {"method": "PBE0, of the electrons alone, at long wavelengths", "program": "our DFT code", "structure_from": "PBE0", "calculation": "the dielectric response", "qualified_as": {"refractive index along c": "not at the measured wavelength", "refractive index in the basal plane": "not at the measured wavelength"}, "values": {"refractive index along c": 1.52, "refractive index in the basal plane": 1.56}, "vCPU_hours": 0.43, "longest_run": "Our DFT code, PBE0 DFPT Γ-point phonons with their ground state (5 atoms, 240 k-points): 81 s on 16 vCPUs (Intel Xeon)"}, {"method": "r²SCAN0, of the electrons alone, at long wavelengths", "program": "our DFT code", "structure_from": "r²SCAN0", "calculation": "the dielectric response", "qualified_as": {"refractive index along c": "not at the measured wavelength", "refractive index in the basal plane": "not at the measured wavelength"}, "values": {"refractive index along c": 1.52, "refractive index in the basal plane": 1.55}, "vCPU_hours": 0.78, "longest_run": "Our DFT code, r²SCAN0 DFPT Γ-point phonons with their ground state (5 atoms, 240 k-points): 2.7 min on 16 vCPUs (AMD EPYC)"}, {"method": "r²SCANh, of the electrons alone, at long wavelengths", "program": "our DFT code", "structure_from": "r²SCANh", "calculation": "the dielectric response", "qualified_as": {"refractive index along c": "not at the measured wavelength", "refractive index in the basal plane": "not at the measured wavelength"}, "values": {"refractive index along c": 1.54, "refractive index in the basal plane": 1.59}, "vCPU_hours": 0.48, "longest_run": "Our DFT code, r²SCANh DFPT Γ-point phonons with their ground state (5 atoms, 240 k-points): 79 s on 16 vCPUs (Intel Xeon)"}]}}